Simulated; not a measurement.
{"formula": "CsYCdSe3", "space_group": "Cmcm", "property": "cell", "units": {"volume": "Å³ per atom", "a": "Å", "b": "Å", "c": "Å"}, "notes": ["The measured volume is a single paper's, mostly at room temperature, and other papers' can differ from it by 1 or 2%.", "A calculated cell leaves out zero-point and thermal expansion, unless its method names them.", "The starting structure is a measured one from the Crystallography Open Database, with 12 atoms in the primitive cell.", "A method without structure_from relaxed the crystal itself. Its time sums all of its runs on this crystal, with any search of magnetic orders. A method with structure_from starts from that ground state, whose runs its time leaves out, and so does one with relaxed_again_from, which then relaxes the crystal by its own method. Runs on elements and free atoms, which many crystals share, are mostly left out too. Machines differ, so like runs' times can differ severalfold. K-points are counted before symmetry."], "measured": [{"quantity": "volume", "value": 30.91, "conditions": "at 153 K", "source": "Mitchell et al., Inorganic Chemistry, 2003; COD 4313788"}, {"quantity": "a", "value": 4.239, "conditions": "at 153 K", "source": "Mitchell et al., Inorganic Chemistry, 2003; COD 4313788"}, {"quantity": "b", "value": 15.819, "conditions": "at 153 K", "source": "Mitchell et al., Inorganic Chemistry, 2003; COD 4313788"}, {"quantity": "c", "value": 11.064, "conditions": "at 153 K", "source": "Mitchell et al., Inorganic Chemistry, 2003; COD 4313788"}], "calculated": {"the local density approximation": [{"method": "LDA", "program": "our DFT code", "values": {"volume": 29.05, "a": 4.165, "b": 15.457, "c": 10.831}, "minus_measured": {"volume": -1.86, "a": -0.074, "b": -0.362, "c": -0.233}, "volume_above_measured_percent": -6.0, "vCPU_hours": 0.089, "longest_run": "Our DFT code, LDA single point with band energies (12 atoms, 48 k-points, bands at 52 k-points): 23 s on 4 vCPUs (AMD EPYC)"}], "GGAs": [{"method": "BLYP", "program": "our DFT code", "values": {"volume": 35.39, "a": 4.395, "b": 16.826, "c": 11.485}, "minus_measured": {"volume": 4.48, "a": 0.156, "b": 1.007, "c": 0.421}, "volume_above_measured_percent": 14.5, "vCPU_hours": 0.21, "longest_run": "Our DFT code, BLYP relaxation (12 atoms, 24 k-points, 4 steps): 31 s on 4 vCPUs (AMD EPYC)"}, {"method": "PBE", "program": "VASP 6.6.1", "values": {"volume": 32.85, "a": 4.303, "b": 16.362, "c": 11.199}, "minus_measured": {"volume": 1.94, "a": 0.064, "b": 0.543, "c": 0.135}, "volume_above_measured_percent": 6.3}, {"method": "PBE", "program": "our DFT code", "values": {"volume": 32.86, "a": 4.3, "b": 16.365, "c": 11.206}, "minus_measured": {"volume": 1.95, "a": 0.061, "b": 0.546, "c": 0.142}, "volume_above_measured_percent": 6.3, "vCPU_hours": 0.1, "longest_run": "Our DFT code, PBE single point (12 atoms, 120 k-points): 29 s on 4 vCPUs (AMD EPYC)"}, {"method": "PBEsol", "program": "our DFT code", "values": {"volume": 30.57, "a": 4.219, "b": 15.847, "c": 10.973}, "minus_measured": {"volume": -0.34, "a": -0.02, "b": 0.028, "c": -0.091}, "volume_above_measured_percent": -1.1, "vCPU_hours": 0.086, "longest_run": "Our DFT code, PBEsol single point with band energies (12 atoms, 48 k-points, bands at 49 k-points): 25 s on 4 vCPUs (AMD EPYC)"}, {"method": "PBEsol", "program": "VASP 6.6.1", "values": {"volume": 30.49, "a": 4.218, "b": 15.81, "c": 10.973}, "minus_measured": {"volume": -0.42, "a": -0.021, "b": -0.009, "c": -0.091}, "volume_above_measured_percent": -1.4}, {"method": "revPBE", "program": "our DFT code", "values": {"volume": 34.59, "a": 4.355, "b": 16.798, "c": 11.348}, "minus_measured": {"volume": 3.68, "a": 0.116, "b": 0.979, "c": 0.284}, "volume_above_measured_percent": 11.9, "vCPU_hours": 0.11, "longest_run": "Our DFT code, revPBE single point (12 atoms, 120 k-points): 29 s on 4 vCPUs (AMD EPYC)"}, {"method": "RPBE", "program": "our DFT code", "values": {"volume": 35.11, "a": 4.37, "b": 16.916, "c": 11.399}, "minus_measured": {"volume": 4.2, "a": 0.131, "b": 1.097, "c": 0.335}, "volume_above_measured_percent": 13.6, "vCPU_hours": 0.26, "longest_run": "Our DFT code, RPBE relaxation (12 atoms, 120 k-points, 2 steps): 34 s on 16 vCPUs (Intel Xeon)"}], "GGAs with dispersion forces": [{"method": "BEEF-vdW", "program": "VASP 6.6.1", "values": {"volume": 33.44, "a": 4.327, "b": 16.439, "c": 11.283}, "minus_measured": {"volume": 2.53, "a": 0.088, "b": 0.62, "c": 0.219}, "volume_above_measured_percent": 8.2}, {"method": "optB86b-vdW", "program": "VASP 6.6.1", "values": {"volume": 31.01, "a": 4.247, "b": 15.838, "c": 11.064}, "minus_measured": {"volume": 0.1, "a": 0.008, "b": 0.019, "c": 0.0}, "volume_above_measured_percent": 0.3}, {"method": "PBE+D3", "program": "our DFT code", "values": {"volume": 30.84, "a": 4.23, "b": 15.869, "c": 11.027}, "minus_measured": {"volume": -0.07, "a": -0.009, "b": 0.05, "c": -0.037}, "volume_above_measured_percent": -0.2, "vCPU_hours": 0.093, "longest_run": "Our DFT code, PBE+D3 single point (12 atoms, 120 k-points): 25 s on 4 vCPUs (AMD EPYC)"}, {"method": "rev-vdW-DF2", "program": "VASP 6.6.1", "values": {"volume": 31.07, "a": 4.251, "b": 15.843, "c": 11.072}, "minus_measured": {"volume": 0.16, "a": 0.012, "b": 0.024, "c": 0.008}, "volume_above_measured_percent": 0.5}, {"method": "revPBE+D3", "program": "our DFT code", "values": {"volume": 30.75, "a": 4.208, "b": 15.935, "c": 11.005}, "minus_measured": {"volume": -0.16, "a": -0.031, "b": 0.116, "c": -0.059}, "volume_above_measured_percent": -0.5, "vCPU_hours": 0.1, "longest_run": "Our DFT code, revPBE+D3 single point (12 atoms, 120 k-points): 27 s on 4 vCPUs (AMD EPYC)"}, {"method": "rVV10", "program": "VASP 6.6.1", "values": {"volume": 31.87, "a": 4.303, "b": 15.857, "c": 11.209}, "minus_measured": {"volume": 0.96, "a": 0.064, "b": 0.038, "c": 0.145}, "volume_above_measured_percent": 3.1}, {"method": "vdW-DF-cx", "program": "VASP 6.6.1", "values": {"volume": 30.54, "a": 4.224, "b": 15.772, "c": 11.004}, "minus_measured": {"volume": -0.37, "a": -0.015, "b": -0.047, "c": -0.06}, "volume_above_measured_percent": -1.2}, {"method": "vdW-DF2", "program": "VASP 6.6.1", "values": {"volume": 34.49, "a": 4.405, "b": 16.354, "c": 11.489}, "minus_measured": {"volume": 3.58, "a": 0.166, "b": 0.535, "c": 0.425}, "volume_above_measured_percent": 11.6}, {"method": "vdW-DF3-opt2", "program": "VASP 6.6.1", "values": {"volume": 30.76, "a": 4.241, "b": 15.768, "c": 11.042}, "minus_measured": {"volume": -0.15, "a": 0.002, "b": -0.051, "c": -0.022}, "volume_above_measured_percent": -0.5}], "meta-GGAs": [{"method": "LAK", "program": "VASP 6.6.1", "values": {"volume": 33.09, "a": 4.34, "b": 16.168, "c": 11.319}, "minus_measured": {"volume": 2.18, "a": 0.101, "b": 0.349, "c": 0.255}, "volume_above_measured_percent": 7.0}, {"method": "MS2", "program": "VASP 6.6.1", "values": {"volume": 31.74, "a": 4.259, "b": 16.125, "c": 11.093}, "minus_measured": {"volume": 0.83, "a": 0.02, "b": 0.306, "c": 0.029}, "volume_above_measured_percent": 2.7}, {"method": "revTPSS", "program": "VASP 6.6.1", "values": {"volume": 31.82, "a": 4.262, "b": 16.173, "c": 11.077}, "minus_measured": {"volume": 0.91, "a": 0.023, "b": 0.354, "c": 0.013}, "volume_above_measured_percent": 2.9}, {"method": "r²SCAN", "program": "our DFT code", "values": {"volume": 32.1, "a": 4.277, "b": 16.127, "c": 11.17}, "minus_measured": {"volume": 1.19, "a": 0.038, "b": 0.308, "c": 0.106}, "volume_above_measured_percent": 3.8, "vCPU_hours": 0.14, "longest_run": "Our DFT code, r²SCAN single point (12 atoms, 120 k-points): 17 s on 4 vCPUs (AMD EPYC)"}, {"method": "r²SCAN", "program": "VASP 6.6.1", "values": {"volume": 32.08, "a": 4.277, "b": 16.117, "c": 11.168}, "minus_measured": {"volume": 1.17, "a": 0.038, "b": 0.298, "c": 0.104}, "volume_above_measured_percent": 3.8}, {"method": "r²SCAN", "program": "ABINIT 10.8.3", "values": {"volume": 32.16, "a": 4.279, "b": 16.152, "c": 11.17}, "minus_measured": {"volume": 1.25, "a": 0.04, "b": 0.333, "c": 0.106}, "volume_above_measured_percent": 4.0}, {"method": "r²SCAN+D3", "program": "our DFT code", "values": {"volume": 31.17, "a": 4.247, "b": 15.872, "c": 11.098}, "minus_measured": {"volume": 0.26, "a": 0.008, "b": 0.053, "c": 0.034}, "volume_above_measured_percent": 0.8, "vCPU_hours": 0.099, "longest_run": "Our DFT code, r²SCAN+D3 relaxation (12 atoms, 24 k-points, 6 steps): 18 s on 4 vCPUs (AMD EPYC)"}, {"method": "r²SCAN+D4", "program": "our DFT code", "values": {"volume": 31.54, "a": 4.26, "b": 15.969, "c": 11.125}, "minus_measured": {"volume": 0.63, "a": 0.021, "b": 0.15, "c": 0.061}, "volume_above_measured_percent": 2.0, "vCPU_hours": 0.23, "longest_run": "Our DFT code, r²SCAN+D4 single point with band energies (12 atoms, 24 k-points, bands at 49 k-points): 33 s on 16 vCPUs (Intel Xeon)"}, {"method": "r²SCAN+rVV10", "program": "our DFT code", "values": {"volume": 31.06, "a": 4.247, "b": 15.82, "c": 11.094}, "minus_measured": {"volume": 0.15, "a": 0.008, "b": 0.001, "c": 0.03}, "volume_above_measured_percent": 0.5, "vCPU_hours": 0.18, "longest_run": "Our DFT code, r²SCAN+rVV10 single point (12 atoms, 120 k-points): 30 s on 4 vCPUs (AMD EPYC)"}, {"method": "SCAN", "program": "VASP 6.6.1", "values": {"volume": 31.82, "a": 4.266, "b": 16.076, "c": 11.136}, "minus_measured": {"volume": 0.91, "a": 0.027, "b": 0.257, "c": 0.072}, "volume_above_measured_percent": 2.9}], "hybrid functionals": [{"method": "B3LYP", "program": "our DFT code", "values": {"volume": 34.38, "a": 4.357, "b": 16.615, "c": 11.398}, "minus_measured": {"volume": 3.47, "a": 0.118, "b": 0.796, "c": 0.334}, "volume_above_measured_percent": 11.2, "vCPU_hours": 0.48, "longest_run": "Our DFT code, B3LYP relaxation (12 atoms, 20 k-points, 6 steps): 51 s on 16 vCPUs (AMD EPYC)"}, {"method": "HSE06", "program": "our DFT code", "values": {"volume": 32.4, "a": 4.283, "b": 16.249, "c": 11.171}, "minus_measured": {"volume": 1.49, "a": 0.044, "b": 0.43, "c": 0.107}, "volume_above_measured_percent": 4.8, "vCPU_hours": 0.39, "longest_run": "Our DFT code, HSE06 relaxation (12 atoms, 20 k-points, 5 steps): 41 s on 16 vCPUs (AMD EPYC)"}, {"method": "HSE06", "program": "VASP 6.6.1", "values": {"volume": 32.34, "a": 4.283, "b": 16.239, "c": 11.16}, "minus_measured": {"volume": 1.43, "a": 0.044, "b": 0.42, "c": 0.096}, "volume_above_measured_percent": 4.6}, {"method": "HSE06+D3", "program": "our DFT code", "values": {"volume": 29.72, "a": 4.194, "b": 15.525, "c": 10.953}, "minus_measured": {"volume": -1.19, "a": -0.045, "b": -0.294, "c": -0.111}, "volume_above_measured_percent": -3.9, "vCPU_hours": 0.67, "longest_run": "Our DFT code, HSE06+D3 relaxation (12 atoms, 20 k-points, 5 steps): 84 s on 16 vCPUs (AMD EPYC)"}, {"method": "HSEsol", "program": "our DFT code", "values": {"volume": 30.82, "a": 4.227, "b": 15.889, "c": 11.013}, "minus_measured": {"volume": -0.09, "a": -0.012, "b": 0.07, "c": -0.051}, "volume_above_measured_percent": -0.3, "vCPU_hours": 3.3, "longest_run": "Our DFT code, HSEsol relaxation (12 atoms, 20 k-points, 6 steps): 11 min on 16 vCPUs (AMD EPYC)"}, {"method": "PBE0", "program": "our DFT code", "values": {"volume": 32.34, "a": 4.279, "b": 16.239, "c": 11.17}, "minus_measured": {"volume": 1.43, "a": 0.04, "b": 0.42, "c": 0.106}, "volume_above_measured_percent": 4.6, "vCPU_hours": 0.63, "longest_run": "Our DFT code, PBE0 relaxation (12 atoms, 20 k-points, 5 steps): 92 s on 16 vCPUs (AMD EPYC)"}, {"method": "r²SCAN0", "program": "our DFT code", "values": {"volume": 31.96, "a": 4.272, "b": 16.092, "c": 11.156}, "minus_measured": {"volume": 1.05, "a": 0.033, "b": 0.273, "c": 0.092}, "volume_above_measured_percent": 3.4, "vCPU_hours": 0.66, "longest_run": "Our DFT code, r²SCAN0 single point with band energies (12 atoms, 24 k-points, bands at 1 k-point): 44 s on 16 vCPUs (Intel Xeon)"}, {"method": "r²SCANh", "program": "our DFT code", "values": {"volume": 32.05, "a": 4.276, "b": 16.111, "c": 11.165}, "minus_measured": {"volume": 1.14, "a": 0.037, "b": 0.292, "c": 0.101}, "volume_above_measured_percent": 3.7, "vCPU_hours": 0.43, "longest_run": "Our DFT code, r²SCANh relaxation (12 atoms, 20 k-points, 4 steps): 35 s on 16 vCPUs (AMD EPYC)"}]}, "without_a_value": [{"methods": ["AM05 in VASP"], "why": "Our set-up doesn't run it."}, {"methods": ["optB88-vdW in VASP"], "why": "Our set-up doesn't run it."}, {"methods": ["r²SCAN-L in VASP"], "why": "Our set-up doesn't run it."}, {"methods": ["OFR2 in VASP"], "why": "Our set-up doesn't run it."}]}